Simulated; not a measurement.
{"formula": "AlO(OH)", "space_group": "Pnma", "property": "cell", "units": {"volume": "Å³ per atom", "a": "Å", "b": "Å", "c": "Å"}, "notes": ["The measured volume is a single paper's, mostly at room temperature, and other papers' can differ from it by 1 or 2%.", "A calculated cell leaves out zero-point and thermal expansion, unless its method names them.", "The starting structure is a measured one from the Crystallography Open Database, with 16 atoms in the primitive cell.", "A method without structure_from relaxed the crystal itself. Its time sums all of its runs on this crystal, with any search of magnetic orders. A method with structure_from starts from that ground state, whose runs its time leaves out, and so does one with relaxed_again_from, which then relaxes the crystal by its own method. Runs on elements and free atoms, which many crystals share, are mostly left out too. Machines differ, so like runs' times can differ severalfold. K-points are counted before symmetry."], "measured": [{"quantity": "volume", "value": 7.38, "conditions": "at an unlisted temperature", "source": "Hill, Physics and Chemistry of Minerals, 1979; COD 9005758"}, {"quantity": "a", "value": 9.425, "conditions": "at an unlisted temperature", "source": "Hill, Physics and Chemistry of Minerals, 1979; COD 9005758"}, {"quantity": "b", "value": 2.845, "conditions": "at an unlisted temperature", "source": "Hill, Physics and Chemistry of Minerals, 1979; COD 9005758"}, {"quantity": "c", "value": 4.401, "conditions": "at an unlisted temperature", "source": "Hill, Physics and Chemistry of Minerals, 1979; COD 9005758"}], "calculated": {"the local density approximation": [{"method": "LDA", "program": "our DFT code", "values": {"volume": 7.08, "a": 9.322, "b": 2.819, "c": 4.309}, "minus_measured": {"volume": -0.3, "a": -0.103, "b": -0.026, "c": -0.092}, "volume_above_measured_percent": -4.1, "vCPU_hours": 0.029, "longest_run": "Our DFT code, LDA single point (16 atoms, 80 k-points, spin-polarised): 6 s on 4 vCPUs (AMD EPYC)"}], "GGAs": [{"method": "AM05", "program": "VASP 6.6.1", "values": {"volume": 7.35, "a": 9.429, "b": 2.849, "c": 4.377}, "minus_measured": {"volume": -0.03, "a": 0.004, "b": 0.004, "c": -0.024}, "volume_above_measured_percent": -0.4}, {"method": "BLYP", "program": "our DFT code", "values": {"volume": 7.8, "a": 9.592, "b": 2.894, "c": 4.497}, "minus_measured": {"volume": 0.42, "a": 0.167, "b": 0.049, "c": 0.096}, "volume_above_measured_percent": 5.8, "vCPU_hours": 0.032, "longest_run": "Our DFT code, BLYP single point (16 atoms, 80 k-points, spin-polarised): 7 s on 4 vCPUs (AMD EPYC)"}, {"method": "PBE", "program": "our DFT code", "values": {"volume": 7.59, "a": 9.518, "b": 2.873, "c": 4.44}, "minus_measured": {"volume": 0.21, "a": 0.093, "b": 0.028, "c": 0.039}, "volume_above_measured_percent": 2.9, "vCPU_hours": 0.029, "longest_run": "Our DFT code, PBE relaxation (16 atoms, 80 k-points, 8 steps): 6 s on 4 vCPUs (AMD EPYC)"}, {"method": "PBEsol", "program": "our DFT code", "values": {"volume": 7.32, "a": 9.42, "b": 2.847, "c": 4.368}, "minus_measured": {"volume": -0.06, "a": -0.005, "b": 0.002, "c": -0.033}, "volume_above_measured_percent": -0.7, "vCPU_hours": 0.03, "longest_run": "Our DFT code, PBEsol single point with band energies (16 atoms, 80 k-points, bands at 118 k-points): 6 s on 4 vCPUs (AMD EPYC)"}, {"method": "revPBE", "program": "our DFT code", "values": {"volume": 7.78, "a": 9.588, "b": 2.891, "c": 4.49}, "minus_measured": {"volume": 0.4, "a": 0.163, "b": 0.046, "c": 0.089}, "volume_above_measured_percent": 5.4, "vCPU_hours": 0.03, "longest_run": "Our DFT code, revPBE relaxation (16 atoms, 80 k-points, 9 steps): 7 s on 4 vCPUs (AMD EPYC)"}, {"method": "RPBE", "program": "our DFT code", "values": {"volume": 7.84, "a": 9.613, "b": 2.896, "c": 4.508}, "minus_measured": {"volume": 0.46, "a": 0.188, "b": 0.051, "c": 0.107}, "volume_above_measured_percent": 6.3, "vCPU_hours": 0.03, "longest_run": "Our DFT code, RPBE single point with band energies (16 atoms, 72 k-points, bands at 118 k-points): 7 s on 4 vCPUs (AMD EPYC)"}, {"method": "PBEsol, at 300 K with vibrations, on the crystal relaxed again in that", "program": "Our DFT code; the learned potential PET-OMAD; the learned potential PET-MAD; the learned potential PET-OMat", "relaxed_again_from": "r²SCAN", "calculation": "quasi-harmonic phonons", "notes": ["Learned potentials only chose its wavevectors and screened its stability."], "values": {"volume": 7.38}, "details": {"volume": "and 7.32 without them"}, "minus_measured": {"volume": 0.0}, "vCPU_hours": 4.7, "longest_run": "Our DFT code, PBEsol single point (64 atoms, 24 k-points): 28 s on 16 vCPUs (Intel Xeon)"}], "GGAs with dispersion forces": [{"method": "BEEF-vdW", "program": "VASP 6.6.1", "values": {"volume": 7.7, "a": 9.548, "b": 2.88, "c": 4.482}, "minus_measured": {"volume": 0.32, "a": 0.123, "b": 0.035, "c": 0.081}, "volume_above_measured_percent": 4.4}, {"method": "optB86b-vdW", "program": "VASP 6.6.1", "values": {"volume": 7.44, "a": 9.464, "b": 2.858, "c": 4.401}, "minus_measured": {"volume": 0.06, "a": 0.039, "b": 0.013, "c": 0.0}, "volume_above_measured_percent": 0.9}, {"method": "optB88-vdW", "program": "VASP 6.6.1", "values": {"volume": 7.5, "a": 9.485, "b": 2.864, "c": 4.419}, "minus_measured": {"volume": 0.12, "a": 0.06, "b": 0.019, "c": 0.018}, "volume_above_measured_percent": 1.7}, {"method": "PBE+D3", "program": "our DFT code", "values": {"volume": 7.4, "a": 9.451, "b": 2.854, "c": 4.389}, "minus_measured": {"volume": 0.02, "a": 0.026, "b": 0.009, "c": -0.012}, "volume_above_measured_percent": 0.3, "vCPU_hours": 0.031, "longest_run": "Our DFT code, PBE+D3 single point (16 atoms, 324 k-points): 6 s on 4 vCPUs (AMD EPYC)"}, {"method": "rev-vdW-DF2", "program": "VASP 6.6.1", "values": {"volume": 7.45, "a": 9.468, "b": 2.86, "c": 4.403}, "minus_measured": {"volume": 0.07, "a": 0.043, "b": 0.015, "c": 0.002}, "volume_above_measured_percent": 1.1}, {"method": "revPBE+D3", "program": "our DFT code", "values": {"volume": 7.37, "a": 9.45, "b": 2.851, "c": 4.379}, "minus_measured": {"volume": -0.01, "a": 0.025, "b": 0.006, "c": -0.022}, "volume_above_measured_percent": 0.0, "vCPU_hours": 0.033, "longest_run": "Our DFT code, revPBE+D3 relaxation (16 atoms, 80 k-points, 8 steps): 6 s on 4 vCPUs (AMD EPYC)"}, {"method": "rVV10", "program": "VASP 6.6.1", "values": {"volume": 7.65, "a": 9.542, "b": 2.884, "c": 4.446}, "minus_measured": {"volume": 0.27, "a": 0.117, "b": 0.039, "c": 0.045}, "volume_above_measured_percent": 3.7}, {"method": "vdW-DF-cx", "program": "VASP 6.6.1", "values": {"volume": 7.4, "a": 9.448, "b": 2.854, "c": 4.388}, "minus_measured": {"volume": 0.02, "a": 0.023, "b": 0.009, "c": -0.013}, "volume_above_measured_percent": 0.3}, {"method": "vdW-DF2", "program": "VASP 6.6.1", "values": {"volume": 7.93, "a": 9.639, "b": 2.911, "c": 4.524}, "minus_measured": {"volume": 0.55, "a": 0.214, "b": 0.066, "c": 0.123}, "volume_above_measured_percent": 7.6}, {"method": "vdW-DF3-opt2", "program": "VASP 6.6.1", "values": {"volume": 7.42, "a": 9.454, "b": 2.856, "c": 4.395}, "minus_measured": {"volume": 0.04, "a": 0.029, "b": 0.011, "c": -0.006}, "volume_above_measured_percent": 0.6}], "meta-GGAs": [{"method": "LAK", "program": "VASP 6.6.1", "values": {"volume": 7.5, "a": 9.458, "b": 2.855, "c": 4.442}, "minus_measured": {"volume": 0.12, "a": 0.033, "b": 0.01, "c": 0.041}, "volume_above_measured_percent": 1.6}, {"method": "MS2", "program": "VASP 6.6.1", "values": {"volume": 7.4, "a": 9.414, "b": 2.842, "c": 4.427}, "minus_measured": {"volume": 0.02, "a": -0.011, "b": -0.003, "c": 0.026}, "volume_above_measured_percent": 0.4}, {"method": "revTPSS", "program": "VASP 6.6.1", "values": {"volume": 7.49, "a": 9.455, "b": 2.855, "c": 4.437}, "minus_measured": {"volume": 0.11, "a": 0.03, "b": 0.01, "c": 0.036}, "volume_above_measured_percent": 1.5}, {"method": "r²SCAN", "program": "our DFT code", "values": {"volume": 7.36, "a": 9.417, "b": 2.843, "c": 4.398}, "minus_measured": {"volume": -0.02, "a": -0.008, "b": -0.002, "c": -0.003}, "volume_above_measured_percent": -0.2, "vCPU_hours": 0.07, "longest_run": "Our DFT code, r²SCAN single point (16 atoms, 324 k-points): 12 s on 4 vCPUs (AMD EPYC)"}, {"method": "r²SCAN", "program": "VASP 6.6.1", "values": {"volume": 7.33, "a": 9.406, "b": 2.84, "c": 4.393}, "minus_measured": {"volume": -0.05, "a": -0.019, "b": -0.005, "c": -0.008}, "volume_above_measured_percent": -0.6}, {"method": "r²SCAN+D3", "program": "our DFT code", "values": {"volume": 7.28, "a": 9.387, "b": 2.834, "c": 4.375}, "minus_measured": {"volume": -0.1, "a": -0.038, "b": -0.011, "c": -0.026}, "volume_above_measured_percent": -1.4, "vCPU_hours": 0.046, "longest_run": "Our DFT code, r²SCAN+D3 single point (16 atoms, 80 k-points, spin-polarised): 8 s on 4 vCPUs (AMD EPYC)"}, {"method": "r²SCAN+D4", "program": "our DFT code", "values": {"volume": 7.29, "a": 9.392, "b": 2.836, "c": 4.379}, "minus_measured": {"volume": -0.09, "a": -0.033, "b": -0.009, "c": -0.022}, "volume_above_measured_percent": -1.2, "vCPU_hours": 0.05, "longest_run": "Our DFT code, r²SCAN+D4 single point (16 atoms, 80 k-points, spin-polarised): 8 s on 4 vCPUs (AMD EPYC)"}, {"method": "r²SCAN+rVV10", "program": "our DFT code", "values": {"volume": 7.3, "a": 9.398, "b": 2.837, "c": 4.379}, "minus_measured": {"volume": -0.08, "a": -0.027, "b": -0.008, "c": -0.022}, "volume_above_measured_percent": -1.0, "vCPU_hours": 0.052, "longest_run": "Our DFT code, r²SCAN+rVV10 single point (16 atoms, 80 k-points, spin-polarised): 12 s on 4 vCPUs (Intel Xeon Platinum 8488C)"}, {"method": "SCAN", "program": "VASP 6.6.1", "values": {"volume": 7.3, "a": 9.39, "b": 2.836, "c": 4.383}, "minus_measured": {"volume": -0.08, "a": -0.035, "b": -0.009, "c": -0.018}, "volume_above_measured_percent": -1.1}, {"method": "r²SCAN, at 300 K with vibrations", "program": "Our DFT code; the learned potential PET-OMAD; the learned potential PET-MAD; the learned potential PET-OMat", "structure_from": "r²SCAN", "calculation": "quasi-harmonic phonons", "notes": ["Learned potentials only chose its wavevectors and screened its stability."], "values": {"volume": 7.43}, "details": {"volume": "and 7.36 without them"}, "minus_measured": {"volume": 0.05}, "vCPU_hours": 9.8, "longest_run": "Our DFT code, r²SCAN single point (64 atoms, 24 k-points): 33 s on 16 vCPUs (Intel Xeon)"}], "hybrid functionals": [{"method": "B3LYP", "program": "our DFT code", "values": {"volume": 7.55, "a": 9.478, "b": 2.861, "c": 4.454}, "minus_measured": {"volume": 0.17, "a": 0.053, "b": 0.016, "c": 0.053}, "volume_above_measured_percent": 2.3, "vCPU_hours": 0.18, "longest_run": "Our DFT code, B3LYP relaxation (16 atoms, 24 k-points, 7 steps): 18 s on 16 vCPUs (AMD EPYC)"}, {"method": "HSE06", "program": "our DFT code", "values": {"volume": 7.35, "a": 9.406, "b": 2.839, "c": 4.404}, "minus_measured": {"volume": -0.03, "a": -0.019, "b": -0.006, "c": 0.003}, "volume_above_measured_percent": -0.3, "vCPU_hours": 0.22, "longest_run": "Our DFT code, HSE06 relaxation (16 atoms, 24 k-points, 5 steps): 23 s on 16 vCPUs (AMD EPYC)"}, {"method": "HSE06+D3", "program": "our DFT code", "values": {"volume": 7.17, "a": 9.34, "b": 2.821, "c": 4.354}, "minus_measured": {"volume": -0.21, "a": -0.085, "b": -0.024, "c": -0.047}, "volume_above_measured_percent": -2.8, "vCPU_hours": 0.24, "longest_run": "Our DFT code, HSE06+D3 relaxation (16 atoms, 24 k-points, 8 steps): 30 s on 16 vCPUs (AMD EPYC)"}, {"method": "HSEsol", "program": "our DFT code", "values": {"volume": 7.17, "a": 9.341, "b": 2.822, "c": 4.354}, "minus_measured": {"volume": -0.21, "a": -0.084, "b": -0.023, "c": -0.047}, "volume_above_measured_percent": -2.8, "vCPU_hours": 0.5, "longest_run": "Our DFT code, HSEsol relaxation (16 atoms, 24 k-points, 7 steps): 78 s on 16 vCPUs (AMD EPYC)"}, {"method": "PBE0", "program": "our DFT code", "values": {"volume": 7.35, "a": 9.406, "b": 2.839, "c": 4.403}, "minus_measured": {"volume": -0.03, "a": -0.019, "b": -0.006, "c": 0.002}, "volume_above_measured_percent": -0.4, "vCPU_hours": 0.24, "longest_run": "Our DFT code, PBE0 relaxation (16 atoms, 24 k-points, 5 steps): 29 s on 16 vCPUs (AMD EPYC)"}, {"method": "r²SCAN0", "program": "our DFT code", "values": {"volume": 7.24, "a": 9.353, "b": 2.824, "c": 4.383}, "minus_measured": {"volume": -0.14, "a": -0.072, "b": -0.021, "c": -0.018}, "volume_above_measured_percent": -1.9, "vCPU_hours": 0.18, "longest_run": "Our DFT code, r²SCAN0 relaxation (16 atoms, 24 k-points, 7 steps): 18 s on 16 vCPUs (AMD EPYC)"}, {"method": "r²SCANh", "program": "our DFT code", "values": {"volume": 7.31, "a": 9.388, "b": 2.836, "c": 4.393}, "minus_measured": {"volume": -0.07, "a": -0.037, "b": -0.009, "c": -0.008}, "volume_above_measured_percent": -0.9, "vCPU_hours": 0.15, "longest_run": "Our DFT code, r²SCANh relaxation (16 atoms, 24 k-points, 6 steps): 13 s on 16 vCPUs (AMD EPYC)"}], "quantum Monte Carlo and coupled clusters": [{"method": "AFQMC", "program": "Our DFT code; VASP 6.6.1", "structure_from": "r²SCAN", "calculation": "AFQMC on the volume", "qualified_as": {"volume": "in a supercell of 32 atoms, carried to the infinite crystal by the RPA"}, "uncertainty_of_the_calculation": {"volume": 0.09}, "notes": ["Our DFT code calculated the energy by auxiliary-field quantum Monte Carlo (AFQMC) at 6.66, 7.36 and 8.13 Å³ per atom, in a supercell of 32 atoms at one k-point, with a basis made from PBEsol's orbitals. VASP carried it to the infinite crystal by the random-phase approximation (RPA) on Hartree–Fock orbitals. The cell's shape changes as it does under a slight pressure in r²SCAN. At each volume, r²SCAN relaxed the atoms.", "Correlation in the outer cores of Al and As is left out here, and in tests with the RPA that omission enlarged three compounds' volumes by 0.7 to 2.5%."], "values": {"volume": 7.44}, "minus_measured": {"volume": 0.06}}]}, "without_a_value": [{"methods": ["OFR2 in VASP"], "why": "Our set-up doesn't run it."}]}